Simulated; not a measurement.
{"formula": "CeMoO4Cl", "space_group": "Pc", "property": "cell", "units": {"volume": "Å³ per atom", "a": "Å", "b": "Å", "c": "Å", "β": "degrees"}, "notes": ["The measured volume is a single paper's, mostly at room temperature, and other papers' can differ from it by 1 or 2%.", "A calculated cell leaves out zero-point and thermal expansion, unless its method names them.", "The starting structure is a measured one from the Crystallography Open Database, with 28 atoms in the primitive cell.", "The ground states with a U are in r²SCAN+U (U = 1 eV on Ce and 2.7 eV on Mo) and PBE+U (U = 4.38 eV on Mo).", "Each ground state has the lowest of a few collinear magnetic orders, which needn't be the real crystal's.", "The measured cell has been carried to the calculated one's setting, which needn't be its paper's.", "A method without structure_from relaxed the crystal itself. Its time sums all of its runs on this crystal, with any search of magnetic orders. A method with structure_from starts from that ground state, whose runs its time leaves out, and so does one with relaxed_again_from, which then relaxes the crystal by its own method. Runs on elements and free atoms, which many crystals share, are mostly left out too. Machines differ, so like runs' times can differ severalfold. K-points are counted before symmetry."], "notes_on_several_methods": [{"methods": ["LDA", "AM05", "PBE", "PBEsol", "optB86b-vdW", "optB88-vdW", "PBE+D3", "rev-vdW-DF2", "revPBE+D3", "vdW-DF-cx", "vdW-DF3-opt2"], "note": "The ground state's runs didn't search the filling of the open d or f shell, so a state of lower energy, perhaps with a gap, may have been missed."}], "measured": [{"quantity": "volume", "value": 15.71, "conditions": "at 297 K", "source": "Jiao et al., Dalton Transactions, 2023; COD 7714750"}, {"quantity": "a", "value": 9.551, "conditions": "at 297 K", "source": "Jiao et al., Dalton Transactions, 2023; COD 7714750"}, {"quantity": "b", "value": 5.793, "conditions": "at 297 K", "source": "Jiao et al., Dalton Transactions, 2023; COD 7714750"}, {"quantity": "c", "value": 7.95, "conditions": "at 297 K", "source": "Jiao et al., Dalton Transactions, 2023; COD 7714750"}, {"quantity": "β", "value": 90.01, "conditions": "at 297 K", "source": "Jiao et al., Dalton Transactions, 2023; COD 7714750"}], "calculated": {"the local density approximation": [{"method": "LDA", "program": "our DFT code", "values": {"volume": 14.44}, "minus_measured": {"volume": -1.27}, "volume_above_measured_percent": -8.1, "magnetic_order": "ferromagnetic, undecided", "vCPU_hours": 174, "longest_run": "Our DFT code, LDA relaxation (56 atoms, 48 k-points, spin-polarised, 15 steps): 3.2 h on 32 vCPUs (AMD EPYC)"}], "GGAs": [{"method": "AM05", "program": "VASP 6.6.1", "values": {"volume": 15.21}, "minus_measured": {"volume": -0.5}, "volume_above_measured_percent": -3.2, "magnetic_order": "ferromagnetic, undecided"}, {"method": "BLYP", "program": "our DFT code", "values": {"volume": 16.97, "a": 9.857, "b": 6.044, "c": 7.978, "β": 90.03}, "minus_measured": {"volume": 1.26, "a": 0.306, "b": 0.251, "c": 0.028, "β": 0.02}, "volume_above_measured_percent": 8.1, "magnetic_order": "ferromagnetic, undecided", "vCPU_hours": 66, "longest_run": "Our DFT code, BLYP relaxation (28 atoms, 90 k-points, spin-polarised, 21 steps): 47 min on 16 vCPUs (AMD EPYC)"}, {"method": "PBE", "program": "VASP 6.6.1", "values": {"volume": 16.05, "a": 9.744, "b": 5.948, "c": 7.757, "β": 90.15}, "minus_measured": {"volume": 0.34, "a": 0.193, "b": 0.155, "c": -0.193, "β": 0.14}, "volume_above_measured_percent": 2.2, "magnetic_order": "ferromagnetic, undecided"}, {"method": "PBE", "program": "our DFT code", "values": {"volume": 16.02, "a": 9.733, "b": 5.941, "c": 7.758, "β": 90.15}, "minus_measured": {"volume": 0.31, "a": 0.182, "b": 0.148, "c": -0.192, "β": 0.14}, "volume_above_measured_percent": 2.0, "magnetic_order": "ferromagnetic, undecided", "vCPU_hours": 54, "longest_run": "Our DFT code, PBE relaxation (28 atoms, 90 k-points, spin-polarised, 20 steps): 45 min on 16 vCPUs (AMD EPYC)"}, {"method": "PBEsol", "program": "our DFT code", "values": {"volume": 14.98}, "minus_measured": {"volume": -0.73}, "volume_above_measured_percent": -4.7, "magnetic_order": "antiferromagnetic, undecided", "vCPU_hours": 127, "longest_run": "Our DFT code, PBEsol relaxation (56 atoms, 54 k-points, spin-polarised, 14 steps): 3.0 h on 32 vCPUs (AMD EPYC)"}, {"method": "PBEsol", "program": "VASP 6.6.1", "values": {"volume": 14.99}, "minus_measured": {"volume": -0.72}, "volume_above_measured_percent": -4.6, "magnetic_order": "ferromagnetic, undecided"}, {"method": "revPBE", "program": "our DFT code", "values": {"volume": 16.78, "a": 9.84, "b": 6.02, "c": 7.931, "β": 90.06}, "minus_measured": {"volume": 1.07, "a": 0.289, "b": 0.227, "c": -0.019, "β": 0.05}, "volume_above_measured_percent": 6.8, "magnetic_order": "ferromagnetic, undecided", "vCPU_hours": 239, "longest_run": "Our DFT code, revPBE relaxation, with its SCF unconverged (112 atoms, 24 k-points, spin-polarised): 3.3 h on 16 vCPUs (Intel Xeon)"}, {"method": "RPBE", "program": "our DFT code", "values": {"volume": 17.03, "a": 9.88, "b": 6.036, "c": 7.994, "β": 90.15}, "minus_measured": {"volume": 1.32, "a": 0.329, "b": 0.243, "c": 0.044, "β": 0.14}, "volume_above_measured_percent": 8.4, "magnetic_order": "ferromagnetic, undecided", "vCPU_hours": 95, "longest_run": "Our DFT code, RPBE relaxation (56 atoms, 36 k-points, spin-polarised, 9 steps): 62 min on 32 vCPUs (Intel Xeon)"}], "GGAs with dispersion forces": [{"method": "optB86b-vdW", "program": "VASP 6.6.1", "values": {"volume": 15.34}, "minus_measured": {"volume": -0.37}, "volume_above_measured_percent": -2.4, "magnetic_order": "ferromagnetic, undecided"}, {"method": "optB88-vdW", "program": "VASP 6.6.1", "values": {"volume": 15.59, "a": 9.618, "b": 5.863, "c": 7.743, "β": 90.06}, "minus_measured": {"volume": -0.12, "a": 0.067, "b": 0.07, "c": -0.207, "β": 0.05}, "volume_above_measured_percent": -0.7, "magnetic_order": "ferromagnetic, undecided"}, {"method": "PBE+D3", "program": "our DFT code", "values": {"volume": 15.39, "a": 9.63, "b": 5.865, "c": 7.628, "β": 90.13}, "minus_measured": {"volume": -0.32, "a": 0.079, "b": 0.072, "c": -0.322, "β": 0.12}, "volume_above_measured_percent": -2.0, "magnetic_order": "antiferromagnetic, undecided", "vCPU_hours": 68, "longest_run": "Our DFT code, PBE+D3 relaxation (28 atoms, 90 k-points, spin-polarised, 22 steps): 1.9 h on 16 vCPUs (Intel Xeon)"}, {"method": "rev-vdW-DF2", "program": "VASP 6.6.1", "values": {"volume": 15.31, "a": 9.635, "b": 5.866, "c": 7.583, "β": 90.13}, "minus_measured": {"volume": -0.4, "a": 0.084, "b": 0.073, "c": -0.367, "β": 0.12}, "volume_above_measured_percent": -2.6, "magnetic_order": "ferrimagnetic", "notes_on_the_results": {"notes": ["Its relaxed structure has space group P2_1/c, to within 0.1 Å."]}}, {"method": "revPBE+D3", "program": "our DFT code", "values": {"volume": 15.52, "a": 9.582, "b": 5.845, "c": 7.761, "β": 90.1}, "minus_measured": {"volume": -0.19, "a": 0.031, "b": 0.052, "c": -0.189, "β": 0.09}, "volume_above_measured_percent": -1.2, "magnetic_order": "ferromagnetic, undecided", "vCPU_hours": 69, "longest_run": "Our DFT code, revPBE+D3 single point (56 atoms, 100 k-points, spin-polarised): 69 min on 32 vCPUs (AMD EPYC)"}, {"method": "vdW-DF-cx", "program": "VASP 6.6.1", "values": {"volume": 15.06}, "minus_measured": {"volume": -0.65}, "volume_above_measured_percent": -4.1, "magnetic_order": "ferromagnetic, undecided"}, {"method": "vdW-DF3-opt2", "program": "VASP 6.6.1", "values": {"volume": 15.2, "a": 9.606, "b": 5.848, "c": 7.578, "β": 90.12}, "minus_measured": {"volume": -0.51, "a": 0.055, "b": 0.055, "c": -0.372, "β": 0.11}, "volume_above_measured_percent": -3.2, "magnetic_order": "antiferromagnetic", "notes_on_the_results": {"notes": ["Its relaxed structure has space group P2_1/c, to within 0.1 Å."]}}], "meta-GGAs": [{"method": "MS2", "program": "VASP 6.6.1", "values": {"volume": 15.69, "a": 9.569, "b": 5.838, "c": 7.866, "β": 90.05}, "minus_measured": {"volume": -0.02, "a": 0.018, "b": 0.045, "c": -0.084, "β": 0.04}, "volume_above_measured_percent": -0.1, "magnetic_order": "ferromagnetic, undecided"}, {"method": "r²SCAN", "program": "our DFT code", "values": {"volume": 15.75, "a": 9.573, "b": 5.834, "c": 7.898, "β": 90.04}, "minus_measured": {"volume": 0.04, "a": 0.022, "b": 0.041, "c": -0.052, "β": 0.03}, "volume_above_measured_percent": 0.3, "magnetic_order": "antiferromagnetic, undecided", "vCPU_hours": 145, "longest_run": "Our DFT code, r²SCAN single point with band energies (56 atoms, 48 k-points, bands at 78 k-points, spin-polarised): 36 min on 32 vCPUs (Intel Xeon)"}, {"method": "r²SCAN+rVV10", "program": "our DFT code", "values": {"volume": 15.46, "a": 9.513, "b": 5.782, "c": 7.87, "β": 90.04}, "minus_measured": {"volume": -0.25, "a": -0.038, "b": -0.011, "c": -0.08, "β": 0.03}, "volume_above_measured_percent": -1.6, "magnetic_order": "antiferromagnetic, undecided", "vCPU_hours": 217, "longest_run": "Our DFT code, r²SCAN+rVV10 relaxation (28 atoms, 90 k-points, spin-polarised, 17 steps): 1.7 h on 32 vCPUs (Intel Xeon)"}, {"method": "SCAN", "program": "VASP 6.6.1", "values": {"volume": 15.6, "a": 9.566, "b": 5.823, "c": 7.841, "β": 90.12}, "minus_measured": {"volume": -0.11, "a": 0.015, "b": 0.03, "c": -0.109, "β": 0.11}, "volume_above_measured_percent": -0.7, "magnetic_order": "ferromagnetic, undecided"}], "functionals with a Hubbard U": [{"method": "PBE+U", "program": "our DFT code", "values": {"volume": 16.2}, "minus_measured": {"volume": 0.49}, "volume_above_measured_percent": 3.1, "magnetic_order": "ferromagnetic, undecided", "vCPU_hours": 84, "longest_run": "Our DFT code, PBE+U relaxation (28 atoms, 90 k-points, spin-polarised, 25 steps): 38 min on 16 vCPUs (Intel Xeon)", "notes_on_the_results": {"notes": ["Its relaxed structure has space group P-1."]}}, {"method": "r²SCAN+U", "program": "our DFT code", "values": {"volume": 15.82, "a": 9.585, "b": 5.846, "c": 7.906, "β": 90.02}, "minus_measured": {"volume": 0.11, "a": 0.034, "b": 0.053, "c": -0.044, "β": 0.01}, "volume_above_measured_percent": 0.7, "magnetic_order": "ferromagnetic, undecided", "vCPU_hours": 56, "longest_run": "Our DFT code, r²SCAN+U relaxation (28 atoms, 48 k-points, spin-polarised, 19 steps): 32 min on 16 vCPUs (Intel Xeon)"}], "hybrid functionals": [{"method": "B3LYP", "program": "our DFT code", "values": {"volume": 16.53, "a": 9.723, "b": 5.96, "c": 7.987, "β": 90.01}, "minus_measured": {"volume": 0.82, "a": 0.172, "b": 0.167, "c": 0.037, "β": 0.0}, "volume_above_measured_percent": 5.2, "magnetic_order": "ferromagnetic, undecided", "vCPU_hours": 231, "longest_run": "Our DFT code, B3LYP relaxation (28 atoms, 8 k-points, spin-polarised, 9 steps): 2.6 h on 16 vCPUs (AMD EPYC)"}, {"method": "HSE06", "program": "our DFT code", "values": {"volume": 15.89, "a": 9.596, "b": 5.874, "c": 7.893, "β": 90.06}, "minus_measured": {"volume": 0.18, "a": 0.045, "b": 0.081, "c": -0.057, "β": 0.05}, "volume_above_measured_percent": 1.2, "magnetic_order": "antiferromagnetic, undecided", "vCPU_hours": 630, "longest_run": "Our DFT code, HSE06 relaxation (56 atoms, 4 k-points, spin-polarised, 7 steps): 11 h on 16 vCPUs (Intel Xeon)"}, {"method": "HSE06+D3", "program": "Our DFT code and perhaps", "caution": "Some of these results are doubtful; see the notes after them.", "values": {"volume": 15.31, "a": 9.459, "b": 5.773, "c": 7.847, "β": 90.02}, "minus_measured": {"volume": -0.4, "a": -0.092, "b": -0.02, "c": -0.103, "β": 0.01}, "volume_above_measured_percent": -2.6, "magnetic_order": "ferromagnetic, undecided", "vCPU_hours": 808, "longest_run": "Our DFT code, HSE06+D3 relaxation, unfinished (56 atoms, 4 k-points, spin-polarised): 20 h on 16 vCPUs (Intel Xeon)", "notes_on_the_results": {"notes": ["D3's coefficients change steeply with this crystal's size, which may have given it a false cell, energy, modulus or magnetic order."]}}, {"method": "PBE0", "program": "our DFT code", "values": {"volume": 15.87, "a": 9.59, "b": 5.869, "c": 7.897, "β": 90.06}, "minus_measured": {"volume": 0.16, "a": 0.039, "b": 0.076, "c": -0.053, "β": 0.05}, "volume_above_measured_percent": 1.0, "magnetic_order": "antiferromagnetic, undecided", "vCPU_hours": 514, "longest_run": "Our DFT code, PBE0 relaxation (56 atoms, 4 k-points, spin-polarised, 7 steps): 11 h on 16 vCPUs (AMD EPYC)"}, {"method": "r²SCANh", "program": "our DFT code", "values": {"volume": 15.73, "a": 9.555, "b": 5.822, "c": 7.916, "β": 90.02}, "minus_measured": {"volume": 0.02, "a": 0.004, "b": 0.029, "c": -0.034, "β": 0.01}, "volume_above_measured_percent": 0.1, "magnetic_order": "antiferromagnetic, undecided", "vCPU_hours": 411, "longest_run": "Our DFT code, r²SCANh relaxation (56 atoms, 4 k-points, spin-polarised, 7 steps): 11 h on 16 vCPUs (AMD EPYC)"}]}, "without_a_value": [{"methods": ["HSEsol in our DFT code", "r²SCAN0 in our DFT code"], "why": "It gave no result. It was stopped before it finished."}, {"methods": ["BEEF-vdW in VASP", "vdW-DF2 in VASP", "rVV10 in VASP", "r²SCAN in VASP"], "why": "It gave no result. The electrons settled in another state when the bands were calculated."}, {"methods": ["r²SCAN in ABINIT"], "why": "Our set-up doesn't run it."}, {"methods": ["revTPSS in VASP"], "why": "It gave no result. The electrons did not reach self-consistency."}, {"methods": ["r²SCAN-L in VASP"], "why": "Our set-up doesn't run it."}, {"methods": ["OFR2 in VASP"], "why": "Our set-up doesn't run it."}], "notes_on_the_results": {"notes_on_several_methods": [{"methods": ["LDA", "AM05", "PBEsol", "optB86b-vdW", "vdW-DF-cx"], "note": "Its relaxed structure has space group P2_1/c."}]}}